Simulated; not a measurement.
{"formula": "MnCr2S4", "space_group": "Fd-3m", "property": "cell", "units": {"volume": "Å³ per atom", "a": "Å"}, "notes": ["The measured volume is a single paper's, mostly at room temperature, and other papers' can differ from it by 1 or 2%.", "A calculated cell leaves out zero-point and thermal expansion, unless its method names them.", "The starting structure is a measured one from the Crystallography Open Database, with 14 atoms in the primitive cell.", "The ground states with a U are in PBE+U (U = 3.9 eV on Mn and 2.8 eV on Cr).", "Each ground state has the lowest of a few collinear magnetic orders, which needn't be the real crystal's.", "A method without structure_from relaxed the crystal itself. Its time sums all of its runs on this crystal, with any search of magnetic orders. A method with structure_from starts from that ground state, whose runs its time leaves out, and so does one with relaxed_again_from, which then relaxes the crystal by its own method. Runs on elements and free atoms, which many crystals share, are mostly left out too. Machines differ, so like runs' times can differ severalfold. K-points are counted before symmetry."], "caution": "Some of these results are doubtful; see the notes after them.", "measured": [{"quantity": "volume", "value": 18.45, "conditions": "at an unlisted temperature", "source": "Raccah et al., Journal of Applied Physics, 1966; COD 9012044"}, {"quantity": "a", "value": 10.11, "conditions": "at an unlisted temperature", "source": "Raccah et al., Journal of Applied Physics, 1966; COD 9012044"}], "calculated": {"the local density approximation": [{"method": "LDA", "program": "our DFT code", "notes": ["The ground state's runs didn't search the filling of the open d or f shell, so a state of lower energy, perhaps with a gap, may have been missed."], "values": {"volume": 16.25, "a": 9.691}, "minus_measured": {"volume": -2.2, "a": -0.419}, "volume_above_measured_percent": -11.9, "magnetic_order": "ferrimagnetic", "vCPU_hours": 0.96, "longest_run": "Our DFT code, LDA single point (28 atoms, 108 k-points, spin-polarised): 60 s on 16 vCPUs (Intel Xeon)"}], "GGAs": [{"method": "AM05", "program": "VASP 6.6.1", "notes": ["The ground state's runs didn't search the filling of the open d or f shell, so a state of lower energy, perhaps with a gap, may have been missed."], "values": {"volume": 17.2, "a": 9.876}, "minus_measured": {"volume": -1.25, "a": -0.234}, "volume_above_measured_percent": -6.8, "magnetic_order": "ferrimagnetic"}, {"method": "BLYP", "program": "our DFT code", "values": {"volume": 19.15, "a": 10.236}, "minus_measured": {"volume": 0.7, "a": 0.126}, "volume_above_measured_percent": 3.8, "magnetic_order": "ferrimagnetic", "vCPU_hours": 0.15, "longest_run": "Our DFT code, BLYP single point with band energies (14 atoms, 5×5×5 k-mesh, bands at 34 k-points, spin-polarised): 12 s on 4 vCPUs (AMD EPYC)"}, {"method": "PBE", "program": "our DFT code", "values": {"volume": 18.09, "a": 10.043}, "minus_measured": {"volume": -0.36, "a": -0.067}, "volume_above_measured_percent": -2.0, "magnetic_order": "ferrimagnetic", "vCPU_hours": 0.18, "longest_run": "Our DFT code, PBE single point (14 atoms, 4×4×4 k-mesh, spin-polarised, light settings): 12 s on 4 vCPUs (AMD EPYC)"}, {"method": "PBEsol", "program": "our DFT code", "notes": ["The ground state's runs didn't search the filling of the open d or f shell, so a state of lower energy, perhaps with a gap, may have been missed."], "values": {"volume": 17.11, "a": 9.859}, "minus_measured": {"volume": -1.34, "a": -0.251}, "volume_above_measured_percent": -7.3, "magnetic_order": "ferrimagnetic", "vCPU_hours": 0.74, "longest_run": "Our DFT code, PBEsol single point (28 atoms, 216 k-points, spin-polarised): 40 s on 16 vCPUs (AMD EPYC)"}, {"method": "revPBE", "program": "our DFT code", "values": {"volume": 18.75, "a": 10.164}, "minus_measured": {"volume": 0.3, "a": 0.054}, "volume_above_measured_percent": 1.6, "magnetic_order": "ferrimagnetic", "vCPU_hours": 0.22, "longest_run": "Our DFT code, revPBE single point with band energies (14 atoms, 6×6×6 k-mesh, bands at 33 k-points, spin-polarised): 23 s on 4 vCPUs (AMD EPYC)"}, {"method": "RPBE", "program": "our DFT code", "values": {"volume": 18.94, "a": 10.199}, "minus_measured": {"volume": 0.49, "a": 0.089}, "volume_above_measured_percent": 2.7, "magnetic_order": "ferrimagnetic", "vCPU_hours": 0.2, "longest_run": "Our DFT code, RPBE single point with band energies (14 atoms, 5×5×5 k-mesh, bands at 34 k-points, spin-polarised): 19 s on 4 vCPUs (AMD EPYC)"}], "GGAs with dispersion forces": [{"method": "BEEF-vdW", "program": "VASP 6.6.1", "values": {"volume": 18.75, "a": 10.164}, "minus_measured": {"volume": 0.3, "a": 0.054}, "volume_above_measured_percent": 1.6, "magnetic_order": "ferrimagnetic"}, {"method": "optB86b-vdW", "program": "VASP 6.6.1", "values": {"volume": 17.74, "a": 9.978}, "minus_measured": {"volume": -0.71, "a": -0.132}, "volume_above_measured_percent": -3.9, "magnetic_order": "ferrimagnetic, undecided"}, {"method": "optB88-vdW", "program": "VASP 6.6.1", "values": {"volume": 18.06, "a": 10.038}, "minus_measured": {"volume": -0.39, "a": -0.072}, "volume_above_measured_percent": -2.1, "magnetic_order": "ferrimagnetic"}, {"method": "PBE+D3", "program": "our DFT code", "caution": "Some of these results are doubtful; see the notes after them.", "values": {"volume": 17.73, "a": 9.976}, "minus_measured": {"volume": -0.72, "a": -0.134}, "volume_above_measured_percent": -3.9, "magnetic_order": "ferrimagnetic", "vCPU_hours": 0.31, "longest_run": "Our DFT code, PBE+D3 relaxation (28 atoms, 36 k-points, spin-polarised, 7 steps): 31 s on 16 vCPUs (AMD EPYC)"}, {"method": "rev-vdW-DF2", "program": "VASP 6.6.1", "values": {"volume": 17.74, "a": 9.977}, "minus_measured": {"volume": -0.71, "a": -0.133}, "volume_above_measured_percent": -3.9, "magnetic_order": "ferrimagnetic"}, {"method": "rVV10", "program": "VASP 6.6.1", "values": {"volume": 18.3, "a": 10.082}, "minus_measured": {"volume": -0.15, "a": -0.028}, "volume_above_measured_percent": -0.8, "magnetic_order": "ferrimagnetic"}, {"method": "vdW-DF-cx", "program": "VASP 6.6.1", "values": {"volume": 17.5, "a": 9.932}, "minus_measured": {"volume": -0.95, "a": -0.178}, "volume_above_measured_percent": -5.2, "magnetic_order": "ferrimagnetic, undecided"}, {"method": "vdW-DF2", "program": "VASP 6.6.1", "values": {"volume": 19.54, "a": 10.305}, "minus_measured": {"volume": 1.09, "a": 0.195}, "volume_above_measured_percent": 5.9, "magnetic_order": "ferrimagnetic, undecided"}, {"method": "vdW-DF3-opt2", "program": "VASP 6.6.1", "values": {"volume": 17.62, "a": 9.956}, "minus_measured": {"volume": -0.83, "a": -0.154}, "volume_above_measured_percent": -4.5, "magnetic_order": "ferrimagnetic"}], "meta-GGAs": [{"method": "LAK", "program": "VASP 6.6.1", "values": {"volume": 19.18, "a": 10.24}, "minus_measured": {"volume": 0.73, "a": 0.13}, "volume_above_measured_percent": 3.9, "magnetic_order": "ferrimagnetic, undecided"}, {"method": "MS2", "program": "VASP 6.6.1", "values": {"volume": 18.28, "a": 10.078}, "minus_measured": {"volume": -0.17, "a": -0.032}, "volume_above_measured_percent": -1.0, "magnetic_order": "ferrimagnetic"}, {"method": "OFR2", "program": "VASP 6.6.1", "values": {"volume": 17.72, "a": 9.975}, "minus_measured": {"volume": -0.73, "a": -0.135}, "volume_above_measured_percent": -4.0, "magnetic_order": "ferrimagnetic"}, {"method": "revTPSS", "program": "VASP 6.6.1", "values": {"volume": 18.01, "a": 10.028}, "minus_measured": {"volume": -0.44, "a": -0.082}, "volume_above_measured_percent": -2.4, "magnetic_order": "ferrimagnetic"}, {"method": "r²SCAN", "program": "our DFT code", "values": {"volume": 18.42, "a": 10.104}, "minus_measured": {"volume": -0.03, "a": -0.006}, "volume_above_measured_percent": -0.2, "magnetic_order": "ferrimagnetic", "vCPU_hours": 0.25, "longest_run": "Our DFT code, r²SCAN single point (14 atoms, 6×6×6 k-mesh, spin-polarised): 19 s on 4 vCPUs (AMD EPYC)"}, {"method": "r²SCAN", "program": "VASP 6.6.1", "values": {"volume": 18.45, "a": 10.11}, "minus_measured": {"volume": 0.0, "a": 0.0}, "volume_above_measured_percent": 0.0, "magnetic_order": "ferrimagnetic"}, {"method": "r²SCAN+D3", "program": "our DFT code", "caution": "Some of these results are doubtful; see the notes after them.", "values": {"volume": 18.08, "a": 10.041}, "minus_measured": {"volume": -0.37, "a": -0.069}, "volume_above_measured_percent": -2.0, "magnetic_order": "ferrimagnetic", "vCPU_hours": 0.28, "longest_run": "Our DFT code, r²SCAN+D3 relaxation (14 atoms, 4×4×4 k-mesh, spin-polarised, 5 steps): 18 s on 4 vCPUs (AMD EPYC)"}, {"method": "r²SCAN+D4", "program": "our DFT code", "values": {"volume": 18.17, "a": 10.058}, "minus_measured": {"volume": -0.28, "a": -0.052}, "volume_above_measured_percent": -1.5, "magnetic_order": "ferrimagnetic", "vCPU_hours": 0.21, "longest_run": "Our DFT code, r²SCAN+D4 single point (14 atoms, 6×6×6 k-mesh, spin-polarised): 19 s on 4 vCPUs (AMD EPYC)"}, {"method": "r²SCAN+rVV10", "program": "our DFT code", "values": {"volume": 18.21, "a": 10.065}, "minus_measured": {"volume": -0.24, "a": -0.045}, "volume_above_measured_percent": -1.3, "magnetic_order": "ferrimagnetic", "vCPU_hours": 0.4, "longest_run": "Our DFT code, r²SCAN+rVV10 single point with band energies (14 atoms, 6×6×6 k-mesh, bands at 15 k-points, spin-polarised): 18 s on 16 vCPUs (Intel Xeon)"}, {"method": "SCAN", "program": "VASP 6.6.1", "values": {"volume": 18.24, "a": 10.07}, "minus_measured": {"volume": -0.21, "a": -0.04}, "volume_above_measured_percent": -1.2, "magnetic_order": "ferrimagnetic"}], "functionals with a Hubbard U": [{"method": "PBE+U", "program": "our DFT code", "values": {"volume": 19.35, "a": 10.272}, "minus_measured": {"volume": 0.9, "a": 0.162}, "volume_above_measured_percent": 4.9, "magnetic_order": "ferromagnetic", "vCPU_hours": 0.22, "longest_run": "Our DFT code, PBE+U single point (14 atoms, 4×4×4 k-mesh, spin-polarised, light settings): 16 s on 4 vCPUs (AMD EPYC)"}], "hybrid functionals": [{"method": "B3LYP", "program": "our DFT code", "values": {"volume": 19.33, "a": 10.268}, "minus_measured": {"volume": 0.88, "a": 0.158}, "volume_above_measured_percent": 4.8, "magnetic_order": "ferrimagnetic, undecided", "vCPU_hours": 1.8, "longest_run": "Our DFT code, B3LYP single point with band energies (14 atoms, 3×3×3 k-mesh, bands at 2 k-points, spin-polarised): 1.7 min on 16 vCPUs (AMD EPYC)"}, {"method": "HSE06", "program": "our DFT code", "values": {"volume": 18.68, "a": 10.152}, "minus_measured": {"volume": 0.23, "a": 0.042}, "volume_above_measured_percent": 1.2, "magnetic_order": "ferromagnetic", "vCPU_hours": 1.6, "longest_run": "Our DFT code, HSE06 relaxation (14 atoms, 3×3×3 k-mesh, spin-polarised, 5 steps): 73 s on 16 vCPUs (Intel Xeon)"}, {"method": "HSE06+D3", "program": "our DFT code", "caution": "Some of these results are doubtful; see the notes after them.", "values": {"volume": 17.97, "a": 10.02}, "minus_measured": {"volume": -0.48, "a": -0.09}, "volume_above_measured_percent": -2.6, "magnetic_order": "ferromagnetic", "vCPU_hours": 2.2, "longest_run": "Our DFT code, HSE06+D3 single point (14 atoms, 3×3×3 k-mesh, spin-polarised): 97 s on 16 vCPUs (Intel Xeon)"}, {"method": "HSEsol", "program": "our DFT code", "values": {"volume": 18.14, "a": 10.053}, "minus_measured": {"volume": -0.31, "a": -0.057}, "volume_above_measured_percent": -1.7, "magnetic_order": "ferromagnetic", "vCPU_hours": 3.5, "longest_run": "Our DFT code, HSEsol relaxation (14 atoms, 3×3×3 k-mesh, spin-polarised, 4 steps): 4.5 min on 16 vCPUs (Intel Xeon)"}, {"method": "PBE0", "program": "our DFT code", "values": {"volume": 18.66, "a": 10.149}, "minus_measured": {"volume": 0.21, "a": 0.039}, "volume_above_measured_percent": 1.1, "magnetic_order": "ferromagnetic", "vCPU_hours": 2.0, "longest_run": "Our DFT code, PBE0 relaxation (14 atoms, 3×3×3 k-mesh, spin-polarised, 5 steps): 95 s on 16 vCPUs (Intel Xeon)"}, {"method": "r²SCAN0", "program": "our DFT code", "values": {"volume": 18.72, "a": 10.159}, "minus_measured": {"volume": 0.27, "a": 0.049}, "volume_above_measured_percent": 1.5, "magnetic_order": "ferromagnetic", "vCPU_hours": 1.7, "longest_run": "Our DFT code, r²SCAN0 relaxation (14 atoms, 3×3×3 k-mesh, spin-polarised, 5 steps): 76 s on 16 vCPUs (Intel Xeon)"}, {"method": "r²SCANh", "program": "our DFT code", "values": {"volume": 18.63, "a": 10.142}, "minus_measured": {"volume": 0.18, "a": 0.032}, "volume_above_measured_percent": 1.0, "magnetic_order": "ferromagnetic", "vCPU_hours": 1.6, "longest_run": "Our DFT code, r²SCANh single point with band energies (14 atoms, 3×3×3 k-mesh, bands at 3 k-points, spin-polarised): 60 s on 16 vCPUs (Intel Xeon)"}]}, "notes_on_the_results": {"notes_on_several_methods": [{"methods": ["PBE+D3", "revPBE+D3", "r²SCAN+D3", "HSE06+D3"], "note": "D3's coefficients change steeply with this crystal's size, which may have given it a false cell, energy, modulus or magnetic order."}]}}